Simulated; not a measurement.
{"formula": "AgBr", "space_group": "Fm-3m", "property": "thermal expansion", "units": {"linear thermal expansion": "10⁻⁶/K"}, "notes": ["The starting structure is a measured one from the Crystallography Open Database, with 2 atoms in the primitive cell.", "A method without structure_from relaxed the crystal itself. Its time sums all of its runs on this crystal, with any search of magnetic orders. A method with structure_from starts from that ground state, whose runs its time leaves out, and so does one with relaxed_again_from, which then relaxes the crystal by its own method. Runs on elements and free atoms, which many crystals share, are mostly left out too. Machines differ, so like runs' times can differ severalfold. K-points are counted before symmetry."], "measured": [{"quantity": "linear thermal expansion", "value": 34.1, "conditions": "at room temperature", "source": "quoted by Schick et al., arXiv:1701.03966, 2017"}], "calculated": {"learned potentials": [{"method": "PET-OMAD, quasi-harmonic to first order, on a structure that the potential relaxed and DFT didn't, at 300 K", "program": "the learned potential PET-OMAD", "relaxed_again_from": "r²SCAN", "calculation": "quasi-harmonic phonons in a learned potential", "notes": ["This first-order formula was chosen here over the full quasi-harmonic one because it matched measured expansions better, and this crystal may have been among those compared."], "values": {"linear thermal expansion": 30.9}, "minus_measured": {"linear thermal expansion": -3.2}, "vCPU_hours": 0.031, "longest_run": "The learned potential PET-OMAD, relaxation, and quasi-harmonic phonons in supercells (2-atom unit cell): 18 s on 4 vCPUs (AMD EPYC)"}], "meta-GGAs": [{"method": "r²SCAN, quasi-harmonic to first order, at 300 K", "program": "The DFT code; the learned potential PET-OMAD; the learned potential PET-MAD; the learned potential PET-OMat", "structure_from": "r²SCAN", "calculation": "quasi-harmonic phonons", "notes": ["Learned potentials only chose its wavevectors and screened its stability.", "This first-order formula was chosen here over the full quasi-harmonic one because it matched measured expansions better, and this crystal may have been among those compared."], "values": {"linear thermal expansion": 30.4}, "minus_measured": {"linear thermal expansion": -3.7}, "vCPU_hours": 0.48, "longest_run": "r²SCAN single point (8 atoms, 120 k-points): 35 s on 4 vCPUs (Intel Xeon)"}]}, "without_a_value": [{"methods": ["quasi-harmonic phonons (functional: PBEsol), on r²SCAN", "quasi-harmonic phonons in a learned potential (potential: PET-MAD), on r²SCAN", "quasi-harmonic phonons in a learned potential (potential: PET-OMat), on r²SCAN"], "why": "It ran, and gave no value of this that we count. Its report says: The expansion isn't settled, since some modes change so steeply with strain that the approximation fails by 300 K, as it does near a soft mode or in a very anharmonic crystal."}]}